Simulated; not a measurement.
{"formula": "NaBrO3", "space_group": "P2_13", "property": "cell", "units": {"volume": "Å³ per atom", "a": "Å"}, "notes": ["The measured volume is a single paper's, mostly at room temperature, and other papers' can differ from it by 1 or 2%.", "A calculated cell leaves out zero-point and thermal expansion, unless its method names them.", "The starting structure is a measured one from the Crystallography Open Database, with 20 atoms in the primitive cell.", "A method without structure_from relaxed the crystal itself. Its time sums all of its runs on this crystal, with any search of magnetic orders. A method with structure_from starts from that ground state, whose runs its time leaves out, and so does one with relaxed_again_from, which then relaxes the crystal by its own method. Runs on elements and free atoms, which many crystals share, are mostly left out too. Machines differ, so like runs' times can differ severalfold. K-points are counted before symmetry."], "measured": [{"quantity": "volume", "value": 15.09, "conditions": "at an unlisted temperature", "source": "Abrahams and Bernstein, Acta Crystallographica B 33, 3601, 1977; COD 2106225"}, {"quantity": "a", "value": 6.707, "conditions": "at an unlisted temperature", "source": "Abrahams and Bernstein, Acta Crystallographica B 33, 3601, 1977; COD 2106225"}], "calculated": {"the local density approximation": [{"method": "LDA", "program": "our DFT code", "values": {"volume": 13.68, "a": 6.492}, "minus_measured": {"volume": -1.41, "a": -0.215}, "volume_above_measured_percent": -9.3, "vCPU_hours": 0.05, "longest_run": "Our DFT code, LDA relaxation (20 atoms, 32 k-points, 6 steps): 13 s on 4 vCPUs (AMD EPYC)"}], "GGAs": [{"method": "AM05", "program": "VASP 6.6.1", "values": {"volume": 15.64, "a": 6.789}, "minus_measured": {"volume": 0.55, "a": 0.082}, "volume_above_measured_percent": 3.7}, {"method": "BLYP", "program": "our DFT code", "values": {"volume": 16.44, "a": 6.903}, "minus_measured": {"volume": 1.35, "a": 0.196}, "volume_above_measured_percent": 9.0, "vCPU_hours": 0.098, "longest_run": "Our DFT code, BLYP relaxation (20 atoms, 32 k-points, 9 steps): 34 s on 4 vCPUs (AMD EPYC)"}, {"method": "PBE", "program": "our DFT code", "values": {"volume": 15.93, "a": 6.83}, "minus_measured": {"volume": 0.84, "a": 0.123}, "volume_above_measured_percent": 5.6, "vCPU_hours": 0.15, "longest_run": "Our DFT code, PBE single point with band energies (20 atoms, 32 k-points, bands at 32 k-points): 46 s on 4 vCPUs (AMD EPYC)"}, {"method": "PBEsol", "program": "our DFT code", "values": {"volume": 14.91, "a": 6.681}, "minus_measured": {"volume": -0.18, "a": -0.026}, "volume_above_measured_percent": -1.2, "vCPU_hours": 0.074, "longest_run": "Our DFT code, PBEsol relaxation (20 atoms, 32 k-points, 5 steps): 20 s on 4 vCPUs (AMD EPYC)"}, {"method": "revPBE", "program": "our DFT code", "values": {"volume": 17.38, "a": 7.031}, "minus_measured": {"volume": 2.29, "a": 0.324}, "volume_above_measured_percent": 15.2, "vCPU_hours": 0.093, "longest_run": "Our DFT code, revPBE relaxation (20 atoms, 32 k-points, 10 steps): 39 s on 4 vCPUs (AMD EPYC)"}, {"method": "RPBE", "program": "our DFT code", "values": {"volume": 17.59, "a": 7.059}, "minus_measured": {"volume": 2.5, "a": 0.352}, "volume_above_measured_percent": 16.6, "vCPU_hours": 0.1, "longest_run": "Our DFT code, RPBE relaxation (20 atoms, 32 k-points, 10 steps): 40 s on 4 vCPUs (AMD EPYC)"}], "GGAs with dispersion forces": [{"method": "BEEF-vdW", "program": "VASP 6.6.1", "values": {"volume": 16.16, "a": 6.862}, "minus_measured": {"volume": 1.07, "a": 0.155}, "volume_above_measured_percent": 7.1}, {"method": "optB86b-vdW", "program": "VASP 6.6.1", "values": {"volume": 14.93, "a": 6.684}, "minus_measured": {"volume": -0.16, "a": -0.023}, "volume_above_measured_percent": -1.0}, {"method": "optB88-vdW", "program": "VASP 6.6.1", "values": {"volume": 14.9, "a": 6.68}, "minus_measured": {"volume": -0.19, "a": -0.027}, "volume_above_measured_percent": -1.2}, {"method": "PBE+D3", "program": "our DFT code", "values": {"volume": 15.08, "a": 6.707}, "minus_measured": {"volume": -0.01, "a": 0.0}, "volume_above_measured_percent": 0.0, "vCPU_hours": 0.16, "longest_run": "Our DFT code, PBE+D3 single point with band energies (20 atoms, 32 k-points, bands at 33 k-points): 44 s on 4 vCPUs (AMD EPYC)"}, {"method": "rev-vdW-DF2", "program": "VASP 6.6.1", "values": {"volume": 15.0, "a": 6.694}, "minus_measured": {"volume": -0.09, "a": -0.013}, "volume_above_measured_percent": -0.6}, {"method": "revPBE+D3", "program": "our DFT code", "values": {"volume": 15.37, "a": 6.749}, "minus_measured": {"volume": 0.28, "a": 0.042}, "volume_above_measured_percent": 1.9, "vCPU_hours": 0.073, "longest_run": "Our DFT code, revPBE+D3 single point with band energies (20 atoms, 32 k-points, bands at 33 k-points): 24 s on 4 vCPUs (AMD EPYC)"}, {"method": "rVV10", "program": "VASP 6.6.1", "values": {"volume": 14.94, "a": 6.686}, "minus_measured": {"volume": -0.15, "a": -0.021}, "volume_above_measured_percent": -1.0}, {"method": "vdW-DF-cx", "program": "VASP 6.6.1", "values": {"volume": 15.19, "a": 6.722}, "minus_measured": {"volume": 0.1, "a": 0.015}, "volume_above_measured_percent": 0.7}, {"method": "vdW-DF2", "program": "VASP 6.6.1", "values": {"volume": 15.69, "a": 6.795}, "minus_measured": {"volume": 0.6, "a": 0.088}, "volume_above_measured_percent": 4.0}, {"method": "vdW-DF3-opt2", "program": "VASP 6.6.1", "values": {"volume": 14.76, "a": 6.658}, "minus_measured": {"volume": -0.33, "a": -0.049}, "volume_above_measured_percent": -2.2}], "meta-GGAs": [{"method": "LAK", "program": "VASP 6.6.1", "values": {"volume": 14.57, "a": 6.629}, "minus_measured": {"volume": -0.52, "a": -0.078}, "volume_above_measured_percent": -3.4}, {"method": "MS2", "program": "VASP 6.6.1", "values": {"volume": 14.98, "a": 6.691}, "minus_measured": {"volume": -0.11, "a": -0.016}, "volume_above_measured_percent": -0.7}, {"method": "revTPSS", "program": "VASP 6.6.1", "values": {"volume": 15.57, "a": 6.779}, "minus_measured": {"volume": 0.48, "a": 0.072}, "volume_above_measured_percent": 3.2}, {"method": "r²SCAN", "program": "our DFT code", "values": {"volume": 14.85, "a": 6.671}, "minus_measured": {"volume": -0.24, "a": -0.036}, "volume_above_measured_percent": -1.6, "vCPU_hours": 0.081, "longest_run": "Our DFT code, r²SCAN single point with band energies (20 atoms, 32 k-points, bands at 33 k-points): 18 s on 4 vCPUs (AMD EPYC)"}, {"method": "r²SCAN", "program": "VASP 6.6.1", "values": {"volume": 14.77, "a": 6.66}, "minus_measured": {"volume": -0.32, "a": -0.047}, "volume_above_measured_percent": -2.1}, {"method": "r²SCAN+D3", "program": "our DFT code", "values": {"volume": 14.51, "a": 6.621}, "minus_measured": {"volume": -0.58, "a": -0.086}, "volume_above_measured_percent": -3.8, "vCPU_hours": 0.11, "longest_run": "Our DFT code, r²SCAN+D3 single point with band energies (20 atoms, 32 k-points, bands at 33 k-points): 27 s on 4 vCPUs (AMD EPYC)"}, {"method": "r²SCAN+D4", "program": "our DFT code", "values": {"volume": 14.59, "a": 6.633}, "minus_measured": {"volume": -0.5, "a": -0.074}, "volume_above_measured_percent": -3.3, "vCPU_hours": 0.12, "longest_run": "Our DFT code, r²SCAN+D4 relaxation (20 atoms, 32 k-points, 6 steps): 33 s on 4 vCPUs (AMD EPYC)"}, {"method": "r²SCAN+rVV10", "program": "our DFT code", "values": {"volume": 14.43, "a": 6.609}, "minus_measured": {"volume": -0.66, "a": -0.098}, "volume_above_measured_percent": -4.3, "vCPU_hours": 0.17, "longest_run": "Our DFT code, r²SCAN+rVV10 relaxation (20 atoms, 32 k-points, 6 steps): 53 s on 4 vCPUs (AMD EPYC)"}, {"method": "SCAN", "program": "VASP 6.6.1", "values": {"volume": 14.52, "a": 6.623}, "minus_measured": {"volume": -0.57, "a": -0.084}, "volume_above_measured_percent": -3.7}], "hybrid functionals": [{"method": "B3LYP", "program": "our DFT code", "values": {"volume": 15.64, "a": 6.789}, "minus_measured": {"volume": 0.55, "a": 0.082}, "volume_above_measured_percent": 3.7, "vCPU_hours": 0.47, "longest_run": "Our DFT code, B3LYP relaxation (20 atoms, 3×3×3 k-mesh, 5 steps): 63 s on 16 vCPUs (AMD EPYC)"}, {"method": "HSE06", "program": "our DFT code", "values": {"volume": 15.32, "a": 6.742}, "minus_measured": {"volume": 0.23, "a": 0.035}, "volume_above_measured_percent": 1.6, "vCPU_hours": 1.2, "longest_run": "Our DFT code, HSE06 relaxation (20 atoms, 3×3×3 k-mesh, 6 steps): 3.8 min on 16 vCPUs (AMD EPYC)"}, {"method": "HSE06+D3", "program": "our DFT code", "values": {"volume": 14.48, "a": 6.617}, "minus_measured": {"volume": -0.61, "a": -0.09}, "volume_above_measured_percent": -4.0, "vCPU_hours": 0.72, "longest_run": "Our DFT code, HSE06+D3 relaxation (20 atoms, 3×3×3 k-mesh, 7 steps): 81 s on 16 vCPUs (AMD EPYC)"}, {"method": "HSEsol", "program": "our DFT code", "values": {"volume": 14.58, "a": 6.631}, "minus_measured": {"volume": -0.51, "a": -0.076}, "volume_above_measured_percent": -3.4, "vCPU_hours": 0.63, "longest_run": "Our DFT code, HSEsol relaxation (20 atoms, 3×3×3 k-mesh, 5 steps): 79 s on 16 vCPUs (AMD EPYC)"}, {"method": "PBE0", "program": "our DFT code", "values": {"volume": 15.29, "a": 6.737}, "minus_measured": {"volume": 0.2, "a": 0.03}, "volume_above_measured_percent": 1.3, "vCPU_hours": 0.6, "longest_run": "Our DFT code, PBE0 relaxation (20 atoms, 3×3×3 k-mesh, 6 steps): 86 s on 16 vCPUs (AMD EPYC)"}, {"method": "r²SCAN0", "program": "our DFT code", "values": {"volume": 14.57, "a": 6.63}, "minus_measured": {"volume": -0.52, "a": -0.077}, "volume_above_measured_percent": -3.4, "vCPU_hours": 0.55, "longest_run": "Our DFT code, r²SCAN0 relaxation (20 atoms, 3×3×3 k-mesh, 5 steps): 83 s on 16 vCPUs (AMD EPYC)"}, {"method": "r²SCANh", "program": "our DFT code", "values": {"volume": 14.73, "a": 6.654}, "minus_measured": {"volume": -0.36, "a": -0.053}, "volume_above_measured_percent": -2.3, "vCPU_hours": 0.64, "longest_run": "Our DFT code, r²SCANh relaxation (20 atoms, 3×3×3 k-mesh, 5 steps): 92 s on 16 vCPUs (Intel Xeon)"}]}, "without_a_value": [{"methods": ["OFR2 in VASP"], "why": "Our set-up doesn't run it."}]}